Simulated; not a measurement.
{"formula": "K2EuSiSe5", "space_group": "P2_1/c", "property": "cell", "units": {"volume": "Å³ per atom", "a": "Å", "b": "Å", "c": "Å", "β": "degrees"}, "notes": ["The measured volume is a single paper's, mostly at room temperature, and other papers' can differ from it by 1 or 2%.", "A calculated cell leaves out zero-point and thermal expansion, unless its method names them.", "The starting structure is a measured one from the Crystallography Open Database, with 36 atoms in the primitive cell.", "Each ground state has the lowest of a few collinear magnetic orders, which needn't be the real crystal's.", "The measured cell has been carried to the calculated one's setting, which needn't be its paper's.", "A method without structure_from relaxed the crystal itself. Its time sums all of its runs on this crystal, with any search of magnetic orders. A method with structure_from starts from that ground state, whose runs its time leaves out, and so does one with relaxed_again_from, which then relaxes the crystal by its own method. Runs on elements and free atoms, which many crystals share, are mostly left out too. Machines differ, so like runs' times can differ severalfold. K-points are counted before symmetry."], "notes_on_several_methods": [{"methods": ["r²SCAN", "r²SCAN+D3", "r²SCAN+D4", "r²SCAN+rVV10"], "note": "r²SCAN can make the volume of a compound of divalent Eu 5% too small. It also binds trivalent Eu too weakly, by about 0.6 eV for each Eu atom beyond its usual error, in our test against measurement."}], "measured": [{"quantity": "volume", "value": 28.44, "conditions": "at 171 K", "source": "Evenson and Dorhout, Inorganic Chemistry, 2001; COD 4319632"}, {"quantity": "a", "value": 11.669, "conditions": "at 171 K", "source": "Evenson and Dorhout, Inorganic Chemistry, 2001; COD 4319632"}, {"quantity": "b", "value": 9.844, "conditions": "at 171 K", "source": "Evenson and Dorhout, Inorganic Chemistry, 2001; COD 4319632"}, {"quantity": "c", "value": 8.917, "conditions": "at 171 K", "source": "Evenson and Dorhout, Inorganic Chemistry, 2001; COD 4319632"}, {"quantity": "β", "value": 91.58, "conditions": "at 171 K", "source": "Evenson and Dorhout, Inorganic Chemistry, 2001; COD 4319632"}], "calculated": {"the local density approximation": [{"method": "LDA", "program": "our DFT code", "values": {"volume": 26.05, "a": 11.409, "b": 9.59, "c": 8.573, "β": 90.14}, "minus_measured": {"volume": -2.39, "a": -0.26, "b": -0.254, "c": -0.344, "β": -1.44}, "volume_above_measured_percent": -8.4, "magnetic_order": "antiferromagnetic, undecided", "vCPU_hours": 9.9, "longest_run": "Our DFT code, LDA single point with band energies (36 atoms, 54 k-points, bands at 22 k-points, spin-polarised): 7.2 min on 16 vCPUs (Intel Xeon)"}], "GGAs": [{"method": "AM05", "program": "VASP 6.6.1", "values": {"volume": 28.18, "a": 11.66, "b": 9.86, "c": 8.825, "β": 90.31}, "minus_measured": {"volume": -0.26, "a": -0.009, "b": 0.016, "c": -0.092, "β": -1.27}, "volume_above_measured_percent": -0.9, "magnetic_order": "antiferromagnetic"}, {"method": "BLYP", "program": "our DFT code", "values": {"volume": 32.22, "a": 12.159, "b": 10.306, "c": 9.258, "β": 91.11}, "minus_measured": {"volume": 3.78, "a": 0.49, "b": 0.462, "c": 0.341, "β": -0.47}, "volume_above_measured_percent": 13.3, "magnetic_order": "ferromagnetic, undecided", "vCPU_hours": 6.9, "longest_run": "Our DFT code, BLYP relaxation (36 atoms, 12 k-points, spin-polarised, 9 steps): 3.5 min on 16 vCPUs (Intel Xeon)"}, {"method": "PBE", "program": "VASP 6.6.1", "values": {"volume": 29.31, "a": 11.781, "b": 9.996, "c": 8.96, "β": 90.53}, "minus_measured": {"volume": 0.87, "a": 0.112, "b": 0.152, "c": 0.043, "β": -1.05}, "volume_above_measured_percent": 3.0, "magnetic_order": "antiferromagnetic"}, {"method": "PBE", "program": "our DFT code", "values": {"volume": 29.43, "a": 11.779, "b": 10.019, "c": 8.98, "β": 90.76}, "minus_measured": {"volume": 0.99, "a": 0.11, "b": 0.175, "c": 0.063, "β": -0.82}, "volume_above_measured_percent": 3.5, "magnetic_order": "antiferromagnetic, undecided", "vCPU_hours": 8.5, "longest_run": "Our DFT code, PBE single point with band energies (36 atoms, 54 k-points, bands at 71 k-points, spin-polarised): 4.3 min on 16 vCPUs (AMD EPYC)"}, {"method": "PBEsol", "program": "our DFT code", "notes": ["PBEsol puts Eu's filled 4f levels too high, which narrows the gap of a compound of divalent Eu or closes it, and its volume can be 10% too small."], "values": {"volume": 27.42, "a": 11.57, "b": 9.756, "c": 8.746, "β": 90.53}, "minus_measured": {"volume": -1.02, "a": -0.099, "b": -0.088, "c": -0.171, "β": -1.05}, "volume_above_measured_percent": -3.6, "magnetic_order": "antiferromagnetic, undecided", "vCPU_hours": 9.0, "longest_run": "Our DFT code, PBEsol single point with band energies (36 atoms, 54 k-points, bands at 71 k-points, spin-polarised): 5.4 min on 16 vCPUs (Intel Xeon)"}, {"method": "PBEsol", "program": "VASP 6.6.1", "values": {"volume": 27.33, "a": 11.571, "b": 9.742, "c": 8.727, "β": 90.41}, "minus_measured": {"volume": -1.11, "a": -0.098, "b": -0.102, "c": -0.19, "β": -1.17}, "volume_above_measured_percent": -3.9, "magnetic_order": "antiferromagnetic"}, {"method": "revPBE", "program": "our DFT code", "values": {"volume": 31.35, "a": 11.968, "b": 10.242, "c": 9.21, "β": 91.06}, "minus_measured": {"volume": 2.91, "a": 0.299, "b": 0.398, "c": 0.293, "β": -0.52}, "volume_above_measured_percent": 10.2, "magnetic_order": "ferromagnetic, undecided", "vCPU_hours": 9.3, "longest_run": "Our DFT code, revPBE single point with band energies (36 atoms, 36 k-points, bands at 27 k-points, spin-polarised): 5.9 min on 16 vCPUs (Intel Xeon)"}, {"method": "RPBE", "program": "our DFT code", "values": {"volume": 32.09, "a": 12.097, "b": 10.309, "c": 9.265, "β": 91.21}, "minus_measured": {"volume": 3.65, "a": 0.428, "b": 0.465, "c": 0.348, "β": -0.37}, "volume_above_measured_percent": 12.8, "magnetic_order": "ferromagnetic, undecided", "vCPU_hours": 7.6, "longest_run": "Our DFT code, RPBE relaxation (36 atoms, 24 k-points, spin-polarised, 12 steps): 3.2 min on 16 vCPUs (Intel Xeon)"}], "GGAs with dispersion forces": [{"method": "BEEF-vdW", "program": "VASP 6.6.1", "values": {"volume": 30.22, "a": 11.91, "b": 10.059, "c": 9.086, "β": 91.66}, "minus_measured": {"volume": 1.78, "a": 0.241, "b": 0.215, "c": 0.169, "β": 0.08}, "volume_above_measured_percent": 6.3, "magnetic_order": "ferromagnetic, undecided"}, {"method": "optB86b-vdW", "program": "VASP 6.6.1", "values": {"volume": 27.81, "a": 11.645, "b": 9.772, "c": 8.8, "β": 90.69}, "minus_measured": {"volume": -0.63, "a": -0.024, "b": -0.072, "c": -0.117, "β": -0.89}, "volume_above_measured_percent": -2.2, "magnetic_order": "antiferromagnetic"}, {"method": "optB88-vdW", "program": "VASP 6.6.1", "values": {"volume": 28.29, "a": 11.704, "b": 9.831, "c": 8.851, "β": 90.61}, "minus_measured": {"volume": -0.15, "a": 0.035, "b": -0.013, "c": -0.066, "β": -0.97}, "volume_above_measured_percent": -0.5, "magnetic_order": "antiferromagnetic"}, {"method": "PBE+D3", "program": "our DFT code", "values": {"volume": 27.45, "a": 11.587, "b": 9.733, "c": 8.763, "β": 90.92}, "minus_measured": {"volume": -0.99, "a": -0.082, "b": -0.111, "c": -0.154, "β": -0.66}, "volume_above_measured_percent": -3.5, "magnetic_order": "antiferromagnetic, undecided", "vCPU_hours": 7.5, "longest_run": "Our DFT code, PBE+D3 single point with band energies (36 atoms, 54 k-points, bands at 71 k-points, spin-polarised): 5.0 min on 16 vCPUs (Intel Xeon)"}, {"method": "rev-vdW-DF2", "program": "VASP 6.6.1", "values": {"volume": 27.92, "a": 11.662, "b": 9.794, "c": 8.8, "β": 90.56}, "minus_measured": {"volume": -0.52, "a": -0.007, "b": -0.05, "c": -0.117, "β": -1.02}, "volume_above_measured_percent": -1.8, "magnetic_order": "antiferromagnetic"}, {"method": "revPBE+D3", "program": "our DFT code", "values": {"volume": 27.18, "a": 11.585, "b": 9.672, "c": 8.733, "β": 91.15}, "minus_measured": {"volume": -1.26, "a": -0.084, "b": -0.172, "c": -0.184, "β": -0.43}, "volume_above_measured_percent": -4.4, "magnetic_order": "antiferromagnetic, undecided", "vCPU_hours": 7.3, "longest_run": "Our DFT code, revPBE+D3 single point (36 atoms, 54 k-points, spin-polarised): 3.6 min on 16 vCPUs (Intel Xeon)"}, {"method": "rVV10", "program": "VASP 6.6.1", "values": {"volume": 28.68, "a": 11.798, "b": 9.876, "c": 8.862, "β": 90.1}, "minus_measured": {"volume": 0.24, "a": 0.129, "b": 0.032, "c": -0.055, "β": -1.48}, "volume_above_measured_percent": 0.8, "magnetic_order": "antiferromagnetic, undecided"}, {"method": "vdW-DF-cx", "program": "VASP 6.6.1", "values": {"volume": 27.67, "a": 11.634, "b": 9.752, "c": 8.78, "β": 90.72}, "minus_measured": {"volume": -0.77, "a": -0.035, "b": -0.092, "c": -0.137, "β": -0.86}, "volume_above_measured_percent": -2.7, "magnetic_order": "antiferromagnetic"}, {"method": "vdW-DF2", "program": "VASP 6.6.1", "values": {"volume": 30.95, "a": 12.07, "b": 10.136, "c": 9.107, "β": 90.38}, "minus_measured": {"volume": 2.51, "a": 0.401, "b": 0.292, "c": 0.19, "β": -1.2}, "volume_above_measured_percent": 8.8, "magnetic_order": "antiferromagnetic"}, {"method": "vdW-DF3-opt2", "program": "VASP 6.6.1", "values": {"volume": 27.57, "a": 11.622, "b": 9.75, "c": 8.76, "β": 90.52}, "minus_measured": {"volume": -0.87, "a": -0.047, "b": -0.094, "c": -0.157, "β": -1.06}, "volume_above_measured_percent": -3.1, "magnetic_order": "antiferromagnetic"}], "meta-GGAs": [{"method": "LAK", "program": "VASP 6.6.1", "values": {"volume": 29.53, "a": 11.869, "b": 9.967, "c": 8.987, "β": 91.16}, "minus_measured": {"volume": 1.09, "a": 0.2, "b": 0.123, "c": 0.07, "β": -0.42}, "volume_above_measured_percent": 3.8, "magnetic_order": "ferromagnetic, undecided"}, {"method": "r²SCAN", "program": "our DFT code", "values": {"volume": 28.66, "a": 11.705, "b": 9.889, "c": 8.915, "β": 91.29}, "minus_measured": {"volume": 0.22, "a": 0.036, "b": 0.045, "c": -0.002, "β": -0.29}, "volume_above_measured_percent": 0.8, "magnetic_order": "ferromagnetic, undecided", "vCPU_hours": 9.1, "longest_run": "Our DFT code, r²SCAN single point (36 atoms, 64 k-points, spin-polarised): 3.2 min on 16 vCPUs (Intel Xeon)"}, {"method": "r²SCAN", "program": "VASP 6.6.1", "values": {"volume": 28.52, "a": 11.691, "b": 9.872, "c": 8.897, "β": 91.18}, "minus_measured": {"volume": 0.08, "a": 0.022, "b": 0.028, "c": -0.02, "β": -0.4}, "volume_above_measured_percent": 0.3, "magnetic_order": "ferromagnetic, undecided"}, {"method": "r²SCAN+D3", "program": "our DFT code", "values": {"volume": 27.78, "a": 11.608, "b": 9.773, "c": 8.818, "β": 91.3}, "minus_measured": {"volume": -0.66, "a": -0.061, "b": -0.071, "c": -0.099, "β": -0.28}, "volume_above_measured_percent": -2.3, "magnetic_order": "ferromagnetic, undecided", "vCPU_hours": 13, "longest_run": "Our DFT code, r²SCAN+D3 single point with band energies (36 atoms, 48 k-points, bands at 71 k-points, spin-polarised): 9.2 min on 16 vCPUs (Intel Xeon)"}, {"method": "r²SCAN+D4", "program": "our DFT code", "values": {"volume": 28.13, "a": 11.646, "b": 9.817, "c": 8.859, "β": 91.29}, "minus_measured": {"volume": -0.31, "a": -0.023, "b": -0.027, "c": -0.058, "β": -0.29}, "volume_above_measured_percent": -1.1, "magnetic_order": "ferromagnetic, undecided", "vCPU_hours": 9.9, "longest_run": "Our DFT code, r²SCAN+D4 single point (36 atoms, 64 k-points, spin-polarised): 4.5 min on 16 vCPUs (Intel Xeon)"}, {"method": "r²SCAN+rVV10", "program": "our DFT code", "values": {"volume": 27.83, "a": 11.621, "b": 9.776, "c": 8.822, "β": 91.28}, "minus_measured": {"volume": -0.61, "a": -0.048, "b": -0.068, "c": -0.095, "β": -0.3}, "volume_above_measured_percent": -2.1, "magnetic_order": "ferromagnetic, undecided", "vCPU_hours": 12, "longest_run": "Our DFT code, r²SCAN+rVV10 relaxation (36 atoms, 24 k-points, spin-polarised, 9 steps): 6.1 min on 16 vCPUs (Intel Xeon)"}], "hybrid functionals": [{"method": "B3LYP", "program": "our DFT code", "values": {"volume": 31.68, "a": 12.039, "b": 10.256, "c": 9.24, "β": 91.34}, "minus_measured": {"volume": 3.24, "a": 0.37, "b": 0.412, "c": 0.323, "β": -0.24}, "volume_above_measured_percent": 11.4, "magnetic_order": "ferromagnetic", "vCPU_hours": 22, "longest_run": "Our DFT code, B3LYP single point (36 atoms, 4 k-points, spin-polarised): 9.7 min on 32 vCPUs (AMD EPYC)"}, {"method": "HSE06", "program": "our DFT code", "values": {"volume": 29.45, "a": 11.739, "b": 10.014, "c": 9.023, "β": 91.58}, "minus_measured": {"volume": 1.01, "a": 0.07, "b": 0.17, "c": 0.106, "β": 0.0}, "volume_above_measured_percent": 3.5, "magnetic_order": "ferromagnetic", "vCPU_hours": 19, "longest_run": "Our DFT code, r²SCAN single point with band energies (36 atoms, 40 k-points, bands at 71 k-points, spin-polarised): 13 min on 16 vCPUs (Intel Xeon)"}, {"method": "HSE06+D3", "program": "our DFT code", "values": {"volume": 26.87, "a": 11.474, "b": 9.656, "c": 8.735, "β": 91.86}, "minus_measured": {"volume": -1.57, "a": -0.195, "b": -0.188, "c": -0.182, "β": 0.28}, "volume_above_measured_percent": -5.5, "magnetic_order": "ferromagnetic", "vCPU_hours": 19, "longest_run": "Our DFT code, HSE06+D3 single point (36 atoms, 4 k-points, spin-polarised): 8.8 min on 32 vCPUs (AMD EPYC)"}, {"method": "HSEsol", "program": "our DFT code", "values": {"volume": 27.93, "a": 11.562, "b": 9.825, "c": 8.857, "β": 91.69}, "minus_measured": {"volume": -0.51, "a": -0.107, "b": -0.019, "c": -0.06, "β": 0.11}, "volume_above_measured_percent": -1.8, "magnetic_order": "ferromagnetic", "vCPU_hours": 92, "longest_run": "Our DFT code, HSEsol relaxation (36 atoms, 4 k-points, spin-polarised, 13 steps): 2.1 h on 32 vCPUs (AMD EPYC)"}, {"method": "PBE0", "program": "our DFT code", "values": {"volume": 29.41, "a": 11.747, "b": 10.003, "c": 9.014, "β": 91.53}, "minus_measured": {"volume": 0.97, "a": 0.078, "b": 0.159, "c": 0.097, "β": -0.05}, "volume_above_measured_percent": 3.4, "magnetic_order": "ferromagnetic", "vCPU_hours": 19, "longest_run": "Our DFT code, PBE0 single point (36 atoms, 4 k-points, spin-polarised): 7.2 min on 32 vCPUs (AMD EPYC)"}, {"method": "r²SCAN0", "program": "our DFT code", "values": {"volume": 28.88, "a": 11.729, "b": 9.908, "c": 8.95, "β": 91.61}, "minus_measured": {"volume": 0.44, "a": 0.06, "b": 0.064, "c": 0.033, "β": 0.03}, "volume_above_measured_percent": 1.5, "magnetic_order": "ferromagnetic", "vCPU_hours": 22, "longest_run": "Our DFT code, r²SCAN0 single point (36 atoms, 4 k-points, spin-polarised): 13 min on 32 vCPUs (Intel Xeon)"}, {"method": "r²SCANh", "program": "our DFT code", "values": {"volume": 28.79, "a": 11.713, "b": 9.903, "c": 8.938, "β": 91.62}, "minus_measured": {"volume": 0.35, "a": 0.044, "b": 0.059, "c": 0.021, "β": 0.04}, "volume_above_measured_percent": 1.2, "magnetic_order": "ferromagnetic", "vCPU_hours": 23, "longest_run": "Our DFT code, r²SCANh single point (36 atoms, 4 k-points, spin-polarised): 14 min on 32 vCPUs (Intel Xeon)"}]}, "without_a_value": [{"methods": ["SCAN in VASP"], "why": "Our set-up doesn't run it."}, {"methods": ["r²SCAN in ABINIT"], "why": "It gave no result. It was stopped before it finished."}, {"methods": ["revTPSS in VASP"], "why": "Our set-up doesn't run it."}, {"methods": ["MS2 in VASP"], "why": "Our set-up doesn't run it."}, {"methods": ["r²SCAN-L in VASP"], "why": "Our set-up doesn't run it."}, {"methods": ["OFR2 in VASP"], "why": "Our set-up doesn't run it."}]}